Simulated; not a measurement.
{"formula": "BaNd2ZnO5", "space_group": "I4/mcm", "property": "cell", "units": {"volume": "Å³ per atom", "a": "Å", "c": "Å"}, "notes": ["The measured volume is a single paper's, mostly at room temperature, and other papers' can differ from it by 1 or 2%.", "A calculated cell leaves out zero-point and thermal expansion, unless its method names them.", "The starting structure is a measured one from the Crystallography Open Database, with 18 atoms in the primitive cell.", "Our PAW files hold the 4f electrons of Nd in the core, as those of a trivalent ion, so its 4f moments and levels are left out unless a method treats that shell by name.", "A method without structure_from relaxed the crystal itself. Its time sums all of its runs on this crystal, with any search of magnetic orders. A method with structure_from starts from that ground state, whose runs its time leaves out, and so does one with relaxed_again_from, which then relaxes the crystal by its own method. Runs on elements and free atoms, which many crystals share, are mostly left out too. Machines differ, so like runs' times can differ severalfold. K-points are counted before symmetry."], "measured": [{"quantity": "volume", "value": 14.72, "conditions": "at an unlisted temperature", "source": "Müller-Buschbaum and Sonne, Journal of the Less Common Metals, 1990; COD 2002509"}, {"quantity": "a", "value": 6.775, "conditions": "at an unlisted temperature", "source": "Müller-Buschbaum and Sonne, Journal of the Less Common Metals, 1990; COD 2002509"}, {"quantity": "c", "value": 11.548, "conditions": "at an unlisted temperature", "source": "Müller-Buschbaum and Sonne, Journal of the Less Common Metals, 1990; COD 2002509"}], "calculated": {"the local density approximation": [{"method": "LDA", "program": "dft", "values": {"volume": 13.98, "a": 6.653, "c": 11.371}, "minus_measured": {"volume": -0.74, "a": -0.122, "c": -0.177}, "volume_above_measured_percent": -5.1, "vCPU_hours": 0.067, "longest_run": "LDA relaxation (18 atoms, 36 k-points, 7 steps): 21 s on 4 vCPUs (AMD EPYC)"}], "GGAs": [{"method": "BLYP", "program": "dft", "values": {"volume": 15.67, "a": 6.909, "c": 11.818}, "minus_measured": {"volume": 0.95, "a": 0.134, "c": 0.27}, "volume_above_measured_percent": 6.4, "vCPU_hours": 0.072, "longest_run": "BLYP relaxation (18 atoms, 32 k-points, 7 steps): 23 s on 4 vCPUs (AMD EPYC)"}, {"method": "PBE", "program": "dft", "values": {"volume": 15.06, "a": 6.816, "c": 11.672}, "minus_measured": {"volume": 0.34, "a": 0.041, "c": 0.124}, "volume_above_measured_percent": 2.3, "vCPU_hours": 0.062, "longest_run": "PBE relaxation (18 atoms, 32 k-points, 8 steps): 20 s on 4 vCPUs (AMD EPYC)"}, {"method": "PBEsol", "program": "dft", "values": {"volume": 14.41, "a": 6.718, "c": 11.497}, "minus_measured": {"volume": -0.31, "a": -0.057, "c": -0.051}, "volume_above_measured_percent": -2.1, "vCPU_hours": 0.061, "longest_run": "PBEsol relaxation (18 atoms, 32 k-points, 7 steps): 19 s on 4 vCPUs (AMD EPYC)"}, {"method": "revPBE", "program": "dft", "values": {"volume": 15.41, "a": 6.868, "c": 11.762}, "minus_measured": {"volume": 0.69, "a": 0.093, "c": 0.214}, "volume_above_measured_percent": 4.7, "vCPU_hours": 0.079, "longest_run": "revPBE relaxation (18 atoms, 32 k-points, 7 steps): 24 s on 4 vCPUs (AMD EPYC)"}, {"method": "RPBE", "program": "dft", "values": {"volume": 15.54, "a": 6.887, "c": 11.797}, "minus_measured": {"volume": 0.82, "a": 0.112, "c": 0.249}, "volume_above_measured_percent": 5.6, "vCPU_hours": 0.068, "longest_run": "RPBE relaxation (18 atoms, 32 k-points, 7 steps): 23 s on 4 vCPUs (AMD EPYC)"}], "GGAs with dispersion forces": [{"method": "PBE+D3", "program": "dft", "values": {"volume": 14.71, "a": 6.762, "c": 11.583}, "minus_measured": {"volume": -0.01, "a": -0.013, "c": 0.035}, "volume_above_measured_percent": -0.1, "vCPU_hours": 0.064, "longest_run": "PBE+D3 relaxation (18 atoms, 32 k-points, 7 steps): 20 s on 4 vCPUs (AMD EPYC)"}, {"method": "revPBE+D3", "program": "dft", "values": {"volume": 14.74, "a": 6.766, "c": 11.596}, "minus_measured": {"volume": 0.02, "a": -0.009, "c": 0.048}, "volume_above_measured_percent": 0.1, "vCPU_hours": 0.066, "longest_run": "revPBE+D3 relaxation (18 atoms, 32 k-points, 7 steps): 18 s on 4 vCPUs (AMD EPYC)"}], "meta-GGAs": [{"method": "r²SCAN", "program": "dft", "values": {"volume": 14.72, "a": 6.771, "c": 11.561}, "minus_measured": {"volume": 0.0, "a": -0.004, "c": 0.013}, "volume_above_measured_percent": 0.0, "vCPU_hours": 0.062, "longest_run": "r²SCAN single point (18 atoms, 32 k-points, spin-polarised): 11 s on 4 vCPUs (AMD EPYC)"}, {"method": "r²SCAN+D3", "program": "dft", "values": {"volume": 14.57, "a": 6.747, "c": 11.52}, "minus_measured": {"volume": -0.15, "a": -0.028, "c": -0.028}, "volume_above_measured_percent": -1.1, "vCPU_hours": 0.076, "longest_run": "r²SCAN+D3 single point with band energies (18 atoms, 32 k-points, bands at 42 k-points): 15 s on 4 vCPUs (AMD EPYC)"}, {"method": "r²SCAN+D4", "program": "dft", "values": {"volume": 14.62, "a": 6.755, "c": 11.532}, "minus_measured": {"volume": -0.1, "a": -0.02, "c": -0.016}, "volume_above_measured_percent": -0.7, "vCPU_hours": 0.066, "longest_run": "r²SCAN+D4 single point with band energies (18 atoms, 32 k-points, bands at 42 k-points): 14 s on 4 vCPUs (AMD EPYC)"}, {"method": "r²SCAN+rVV10", "program": "dft", "values": {"volume": 14.55, "a": 6.745, "c": 11.518}, "minus_measured": {"volume": -0.17, "a": -0.03, "c": -0.03}, "volume_above_measured_percent": -1.2, "vCPU_hours": 0.077, "longest_run": "r²SCAN+rVV10 single point (18 atoms, 32 k-points, spin-polarised): 9 s on 4 vCPUs (AMD EPYC)"}], "hybrid functionals": [{"method": "B3LYP", "program": "dft", "values": {"volume": 15.23, "a": 6.847, "c": 11.69}, "minus_measured": {"volume": 0.51, "a": 0.072, "c": 0.142}, "volume_above_measured_percent": 3.4, "vCPU_hours": 0.75, "longest_run": "B3LYP relaxation (18 atoms, 16 k-points, 5 steps): 88 s on 16 vCPUs (AMD EPYC)"}, {"method": "HSE06", "program": "dft", "values": {"volume": 14.68, "a": 6.762, "c": 11.558}, "minus_measured": {"volume": -0.04, "a": -0.013, "c": 0.01}, "volume_above_measured_percent": -0.3, "vCPU_hours": 0.64, "longest_run": "HSE06 relaxation (18 atoms, 16 k-points, 4 steps): 92 s on 16 vCPUs (AMD EPYC)"}, {"method": "HSE06+D3", "program": "dft", "values": {"volume": 14.22, "a": 6.69, "c": 11.438}, "minus_measured": {"volume": -0.5, "a": -0.085, "c": -0.11}, "volume_above_measured_percent": -3.4, "vCPU_hours": 0.72, "longest_run": "HSE06+D3 relaxation (18 atoms, 16 k-points, 6 steps): 1.8 min on 16 vCPUs (AMD EPYC)"}, {"method": "HSEsol", "program": "dft", "values": {"volume": 14.26, "a": 6.699, "c": 11.443}, "minus_measured": {"volume": -0.46, "a": -0.076, "c": -0.105}, "volume_above_measured_percent": -3.1, "vCPU_hours": 0.95, "longest_run": "HSEsol relaxation (18 atoms, 16 k-points, 6 steps): 2.7 min on 16 vCPUs (AMD EPYC)"}, {"method": "PBE0", "program": "dft", "values": {"volume": 14.68, "a": 6.762, "c": 11.557}, "minus_measured": {"volume": -0.04, "a": -0.013, "c": 0.009}, "volume_above_measured_percent": -0.3, "vCPU_hours": 0.88, "longest_run": "PBE0 relaxation (18 atoms, 16 k-points, 4 steps): 2.0 min on 16 vCPUs (Intel Xeon)"}, {"method": "r²SCAN0", "program": "dft", "values": {"volume": 14.54, "a": 6.746, "c": 11.504}, "minus_measured": {"volume": -0.18, "a": -0.029, "c": -0.044}, "volume_above_measured_percent": -1.2, "vCPU_hours": 0.94, "longest_run": "r²SCAN0 relaxation (18 atoms, 16 k-points, 6 steps): 2.5 min on 16 vCPUs (AMD EPYC)"}, {"method": "r²SCANh", "program": "dft", "values": {"volume": 14.64, "a": 6.76, "c": 11.536}, "minus_measured": {"volume": -0.08, "a": -0.015, "c": -0.012}, "volume_above_measured_percent": -0.5, "vCPU_hours": 0.88, "longest_run": "r²SCANh relaxation (18 atoms, 16 k-points, 5 steps): 1.9 min on 16 vCPUs (AMD EPYC)"}]}}